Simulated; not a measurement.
{"formula": "Na", "space_group": "Im-3m", "property": "formation and cohesive energy", "units": {"cohesive energy": "eV per atom"}, "notes": ["A measured cohesive energy includes spin–orbit coupling, which usually lowers it, and which matters only with heavier elements. Zero-point motion, which a calculated one leaves out, lowers it too, unless that has been taken out.", "The measured volume is a single paper's, mostly at room temperature, and other papers' can differ from it by 1 or 2%.", "The starting structure is a measured one from the Crystallography Open Database, with 1 atom in the primitive cell.", "A method without structure_from relaxed the crystal itself. Its time sums all of its runs on this crystal, with any search of magnetic orders. A method with structure_from starts from that ground state, whose runs its time leaves out, and so does one with relaxed_again_from, which then relaxes the crystal by its own method. Runs on elements and free atoms, which many crystals share, are mostly left out too. Machines differ, so like runs' times can differ severalfold. K-points are counted before symmetry."], "measured": [{"quantity": "cohesive energy", "value": 1.12, "conditions": "with the zero-point energy taken out", "source": "quoted by Jana and Śmiga, arXiv:2611.38481, 2026"}], "calculated": {"meta-GGAs": [{"method": "r²SCAN", "program": "our DFT code", "values": {"cohesive energy": 1.08}, "minus_measured": {"cohesive energy": -0.04}, "volume_above_measured_percent": -0.8, "vCPU_hours": 0.027, "longest_run": "Our DFT code, r²SCAN relaxation (1 atom, 14×14×14 k-mesh, spin-polarised, 4 steps): 7 s on 4 vCPUs (AMD EPYC)"}, {"method": "r²SCAN", "program": "VASP 6.6.1", "values": {"cohesive energy": 1.08}, "minus_measured": {"cohesive energy": -0.04}, "volume_above_measured_percent": -1.2}, {"method": "r²SCAN+rVV10", "program": "our DFT code", "values": {"cohesive energy": 1.13}, "minus_measured": {"cohesive energy": 0.01}, "volume_above_measured_percent": -1.8, "vCPU_hours": 0.028, "longest_run": "Our DFT code, r²SCAN+rVV10 relaxation (1 atom, 14×14×14 k-mesh, spin-polarised, 4 steps): 7 s on 4 vCPUs (Intel Xeon)"}]}}